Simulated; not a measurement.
{"formula": "W", "space_group": "Im-3m", "property": "formation and cohesive energy", "units": {"cohesive energy": "eV per atom"}, "notes": ["A measured cohesive energy includes spin–orbit coupling, which usually lowers it, and which matters only with heavier elements. Zero-point motion, which a calculated one leaves out, lowers it too, unless that has been taken out.", "The measured volume is a single paper's, mostly at room temperature, and other papers' can differ from it by 1 or 2%.", "The starting structure is a measured one from the Crystallography Open Database, with 1 atom in the primitive cell.", "A method without structure_from relaxed the crystal itself. Its time sums all of its runs on this crystal, with any search of magnetic orders. A method with structure_from starts from that ground state, whose runs its time leaves out, and so does one with relaxed_again_from, which then relaxes the crystal by its own method. Runs on elements and free atoms, which many crystals share, are mostly left out too. Machines differ, so like runs' times can differ severalfold. K-points are counted before symmetry."], "measured": [{"quantity": "cohesive energy", "value": 8.83, "conditions": "with the zero-point energy taken out", "source": "quoted by Jana and Śmiga, arXiv:2611.38481, 2026"}], "calculated": {"meta-GGAs": [{"method": "r²SCAN", "program": "our DFT code", "values": {"cohesive energy": 7.97}, "minus_measured": {"cohesive energy": -0.86}, "volume_above_measured_percent": 0.4, "vCPU_hours": 0.038, "longest_run": "Our DFT code, r²SCAN relaxation (1 atom, 24×24×24 k-mesh, 4 steps): 20 s on 4 vCPUs (Intel Xeon)"}, {"method": "r²SCAN", "program": "VASP 6.6.1", "values": {"cohesive energy": 7.98}, "minus_measured": {"cohesive energy": -0.85}, "volume_above_measured_percent": 0.2}, {"method": "r²SCAN+rVV10", "program": "our DFT code", "values": {"cohesive energy": 8.4}, "minus_measured": {"cohesive energy": -0.43}, "volume_above_measured_percent": -0.4, "vCPU_hours": 0.027, "longest_run": "Our DFT code, r²SCAN+rVV10 relaxation (1 atom, 18×18×18 k-mesh, 5 steps): 10 s on 4 vCPUs (Intel Xeon)"}]}}